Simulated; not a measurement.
{"formula": "GaN", "space_group": "P6_3mc", "property": "heat capacity and entropy", "units": {"heat capacity": "J/(K·mol of atoms)", "standard entropy": "J/(K·mol of atoms)"}, "notes": ["A measured heat capacity is at constant pressure, and so tends to lie above one at constant volume. It also includes any share of the spins and of the conduction electrons.", "A measured entropy includes any share of the spins and of the conduction electrons, and what expansion adds, which a value at a fixed volume leaves out.", "The starting structure is a calculated one from the Materials Project, with 4 atoms in the primitive cell.", "A method without structure_from relaxed the crystal itself. Its time sums all of its runs on this crystal, with any search of magnetic orders. A method with structure_from starts from that ground state, whose runs its time leaves out, and so does one with relaxed_again_from, which then relaxes the crystal by its own method. Runs on elements and free atoms, which many crystals share, are mostly left out too. Machines differ, so like runs' times can differ severalfold. K-points are counted before symmetry."], "measured": [{"quantity": "heat capacity", "value": 17.58, "conditions": "at 300 K", "source": "quoted by Adachi, Properties of Semiconductor Alloys, 2009"}, {"quantity": "standard entropy", "value": 18.2, "conditions": "give or take 1.5, at 298 K, by low-temperature heat-capacity calorimetry", "source": "quoted by Davydov and Anderson, III-V Nitride Materials and Processes III, 1998"}], "calculated": {"learned potentials": [{"method": "PET-MAD", "program": "the learned potential PET-MAD", "relaxed_again_from": "r²SCAN", "calculation": "harmonic phonons in a learned potential", "qualified_as": {"heat capacity": "harmonic, at constant volume, on a structure that the potential relaxed and DFT didn't, at 298 K", "standard entropy": "harmonic, on a structure that the potential relaxed and DFT didn't, at 298 K"}, "values": {"heat capacity": 17.6, "standard entropy": 16.2}, "minus_measured": {"heat capacity": 0.0, "standard entropy": -2.0}, "vCPU_hours": 0.043, "longest_run": "phonopy, phonon spectrum and thermal properties from given force constants (4 atoms): 2 s on 4 vCPUs (AMD EPYC)"}, {"method": "PET-MAD, quasi-harmonic to first order, at constant pressure, on a structure that the potential relaxed and DFT didn't, at 300 K", "program": "the learned potential PET-MAD", "relaxed_again_from": "r²SCAN", "calculation": "quasi-harmonic phonons in a learned potential", "values": {"heat capacity": 17.8}, "minus_measured": {"heat capacity": 0.2}, "vCPU_hours": 0.1, "longest_run": "The learned potential PET-MAD, relaxation, and quasi-harmonic phonons in supercells (4-atom unit cell): 80 s on 4 vCPUs (AMD EPYC)"}, {"method": "PET-OMAD", "program": "the learned potential PET-OMAD", "relaxed_again_from": "r²SCAN", "calculation": "harmonic phonons in a learned potential", "qualified_as": {"heat capacity": "harmonic, at constant volume, on a structure that the potential relaxed and DFT didn't, at 298 K", "standard entropy": "harmonic, on a structure that the potential relaxed and DFT didn't, at 298 K"}, "values": {"heat capacity": 17.9, "standard entropy": 16.8}, "minus_measured": {"heat capacity": 0.3, "standard entropy": -1.4}, "vCPU_hours": 0.034, "longest_run": "phonopy, phonon spectrum and thermal properties from given force constants (4 atoms): 2 s on 4 vCPUs (AMD EPYC)"}, {"method": "PET-OMAD, quasi-harmonic to first order, at constant pressure, on a structure that the potential relaxed and DFT didn't, at 300 K", "program": "the learned potential PET-OMAD", "relaxed_again_from": "r²SCAN", "calculation": "quasi-harmonic phonons in a learned potential", "values": {"heat capacity": 18.1}, "minus_measured": {"heat capacity": 0.5}, "vCPU_hours": 0.077, "longest_run": "The learned potential PET-OMAD, relaxation, and quasi-harmonic phonons in supercells (4-atom unit cell): 58 s on 4 vCPUs (AMD EPYC)"}, {"method": "PET-OMat", "program": "the learned potential PET-OMat", "relaxed_again_from": "r²SCAN", "calculation": "harmonic phonons in a learned potential", "qualified_as": {"heat capacity": "harmonic, at constant volume, on a structure that the potential relaxed and DFT didn't, at 298 K", "standard entropy": "harmonic, on a structure that the potential relaxed and DFT didn't, at 298 K"}, "values": {"heat capacity": 17.9, "standard entropy": 16.5}, "minus_measured": {"heat capacity": 0.3, "standard entropy": -1.7}, "vCPU_hours": 0.03, "longest_run": "phonopy, phonon spectrum and thermal properties from given force constants (4 atoms): 2 s on 4 vCPUs (AMD EPYC)"}, {"method": "PET-OMat, quasi-harmonic to first order, at constant pressure, on a structure that the potential relaxed and DFT didn't, at 300 K", "program": "the learned potential PET-OMat", "relaxed_again_from": "r²SCAN", "calculation": "quasi-harmonic phonons in a learned potential", "values": {"heat capacity": 18.2}, "minus_measured": {"heat capacity": 0.6}, "vCPU_hours": 0.076, "longest_run": "The learned potential PET-OMat, relaxation, and quasi-harmonic phonons in supercells (4-atom unit cell): 56 s on 4 vCPUs (AMD EPYC)"}], "GGAs": [{"method": "PBEsol", "program": "dft", "relaxed_again_from": "r²SCAN", "calculation": "harmonic phonons", "qualified_as": {"heat capacity": "harmonic, at constant volume, at 298 K, on the crystal relaxed again in that", "standard entropy": "harmonic, at 298 K, on the crystal relaxed again in that"}, "values": {"heat capacity": 17.7, "standard entropy": 16.4}, "minus_measured": {"heat capacity": 0.1, "standard entropy": -1.8}, "vCPU_hours": 0.75, "longest_run": "PBEsol DFPT permittivity and Born charges with their ground state (4 atoms, 486 k-points, 1,152-point k-mesh for the field's response in a reduced basis): 36 s on 4 vCPUs (Intel Xeon)"}, {"method": "PBEsol, quasi-harmonic to first order, at constant pressure, with the electrons' part, if any, at 300 K, on the crystal relaxed again in that", "program": "The DFT code; the learned potential PET-OMAD; the learned potential PET-MAD; the learned potential PET-OMat", "relaxed_again_from": "r²SCAN", "calculation": "quasi-harmonic phonons", "notes": ["Learned potentials only chose its wavevectors and screened its stability."], "values": {"heat capacity": 17.9}, "minus_measured": {"heat capacity": 0.3}, "vCPU_hours": 1.0, "longest_run": "PBEsol single point (16 atoms, 140 k-points): 35 s on 4 vCPUs (Intel Xeon)"}], "meta-GGAs": [{"method": "r²SCAN", "program": "dft", "structure_from": "r²SCAN", "calculation": "harmonic phonons", "qualified_as": {"heat capacity": "harmonic, at constant volume, at 298 K", "standard entropy": "harmonic, at 298 K"}, "values": {"heat capacity": 17.5, "standard entropy": 15.9}, "minus_measured": {"heat capacity": -0.1, "standard entropy": -2.3}, "vCPU_hours": 1.5, "longest_run": "r²SCAN DFPT permittivity and Born charges with their ground state (4 atoms, 486 k-points, 600-point k-mesh for the field's response in a reduced basis): 54 s on 4 vCPUs (Intel Xeon)"}, {"method": "r²SCAN, quasi-harmonic to first order, at constant pressure, with the electrons' part, if any, at 300 K", "program": "The DFT code; the learned potential PET-OMAD; the learned potential PET-MAD; the learned potential PET-OMat", "structure_from": "r²SCAN", "calculation": "quasi-harmonic phonons", "notes": ["Learned potentials only chose its wavevectors and screened its stability."], "values": {"heat capacity": 17.6}, "minus_measured": {"heat capacity": 0.0}, "vCPU_hours": 2.1, "longest_run": "r²SCAN single point (16 atoms, 140 k-points): 32 s on 16 vCPUs (Intel Xeon)"}]}}